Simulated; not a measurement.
{"formula": "SmS", "space_group": "Fm-3m", "property": "formation and cohesive energy", "units": {"formation energy": "eV per atom", "cohesive energy": "eV per atom"}, "notes": ["A measured enthalpy of formation is usually for about 298 K, and from the elements in their standard states. It includes zero-point motion and the heat that the compound and its elements take up from 0 K, which a calculated formation energy leaves out.", "The measured volume is a single paper's, mostly at room temperature, and other papers' can differ from it by 1 or 2%.", "The starting structure is a measured one from the Crystallography Open Database, with 2 atoms in the primitive cell.", "Its ground states have the 4f electrons of Sm in the valence, without multiplets, so a moment is a spin moment alone. The real Sm²⁺ ion has no moment in its ground state, since its orbital moment cancels its spin. So the magnetic order here isn't real, though in our tests with r²SCAN+U it moved the gap by 0.5 eV.", "The ground states with a U are in r²SCAN+U (U = 5 eV on Sm).", "Each ground state has the lowest of a few collinear magnetic orders, which needn't be the real crystal's.", "A method without structure_from relaxed the crystal itself. Its time sums all of its runs on this crystal, with any search of magnetic orders. A method with structure_from starts from that ground state, whose runs its time leaves out, and so does one with relaxed_again_from, which then relaxes the crystal by its own method. Runs on elements and free atoms, which many crystals share, are mostly left out too. Machines differ, so like runs' times can differ severalfold. K-points are counted before symmetry."], "notes_on_several_methods": [{"methods": "all", "note": "The formation energy may be measured from another state of elemental Sm than the real one, which is trivalent (Temmerman et al., arXiv:cond-mat/0610263). With 4f in the valence, our tests mostly made that metal partly or wholly divalent."}, {"methods": ["LDA", "BLYP", "PBE", "PBEsol", "revPBE", "RPBE", "r²SCAN", "r²SCAN+rVV10"], "note": "The ground state's runs didn't search the filling of the open d or f shell, so a state of lower energy, perhaps with a gap, may have been missed."}], "measured": [{"quantity": "enthalpy of formation", "value": -2.233, "conditions": "at 298 K, taken here to be of the form with space group Fm-3m", "source": "quoted by Horichok et al., Chemistry & Chemical Technology, 2017"}, {"quantity": "cohesive energy", "value": 4.74, "conditions": "as an enthalpy, which we made from the first enthalpy of formation above and the elements' measured enthalpies of atomisation at 298 K", "source": "for the elements, Li, A Compendium of Geochemistry, 2000, Table I-2, mostly from the NBS tables of 1982; Cox et al., CODATA Key Values for Thermodynamics, 1989", "remark": "Vibrations, and the free atoms' spin–orbit coupling, usually put such a value below the cohesive energy that is calculated without them, most of all with light or with heavy elements."}], "calculated": {"the local density approximation": [{"method": "LDA", "program": "dft", "notes": ["Its PAW files were made for PBE, and in tests two programs' LDA formation energies typically differed by 0.01 eV per atom, and by 0.02 in oxides."], "values": {"formation energy": -2.326}, "minus_measured": {"formation energy": -0.093}, "volume_above_measured_percent": -16.3, "magnetic_order": "ferromagnetic", "vCPU_hours": 2.9, "longest_run": "LDA relaxation (8 atoms, 1,728 k-points, spin-polarised, 4 steps): 2.2 min on 16 vCPUs (Intel Xeon)"}], "GGAs": [{"method": "BLYP", "program": "dft", "values": {"formation energy": -2.236}, "minus_measured": {"formation energy": -0.003}, "volume_above_measured_percent": -0.8, "magnetic_order": "ferromagnetic", "vCPU_hours": 0.94, "longest_run": "BLYP relaxation (4 atoms, 1,936 k-points, spin-polarised, 4 steps): 2.1 min on 16 vCPUs (Intel Xeon)"}, {"method": "PBE", "program": "dft", "values": {"formation energy": -2.183}, "minus_measured": {"formation energy": 0.05}, "volume_above_measured_percent": -7.7, "magnetic_order": "ferromagnetic", "vCPU_hours": 0.85, "longest_run": "PBE relaxation (8 atoms, 256 k-points, spin-polarised, 5 steps): 97 s on 16 vCPUs (Intel Xeon)"}, {"method": "PBEsol", "program": "dft", "values": {"formation energy": -2.262}, "minus_measured": {"formation energy": -0.029}, "volume_above_measured_percent": -13.3, "magnetic_order": "ferromagnetic", "vCPU_hours": 2.6, "longest_run": "PBEsol relaxation (2 atoms, 6,912 k-points, spin-polarised, 4 steps): 1.8 min on 4 vCPUs (Intel Xeon)"}, {"method": "revPBE", "program": "dft", "values": {"formation energy": -2.098}, "minus_measured": {"formation energy": 0.135}, "volume_above_measured_percent": -4.5, "magnetic_order": "ferromagnetic, undecided", "vCPU_hours": 1.3, "longest_run": "revPBE single point (8 atoms, 1,024 k-points, spin-polarised): 91 s on 16 vCPUs (Intel Xeon)"}, {"method": "RPBE", "program": "dft", "values": {"formation energy": -2.08}, "minus_measured": {"formation energy": 0.153}, "volume_above_measured_percent": -3.3, "magnetic_order": "ferromagnetic, undecided", "vCPU_hours": 0.96, "longest_run": "RPBE relaxation (4 atoms, 392 k-points, spin-polarised, 4 steps): 52 s on 4 vCPUs (Intel Xeon)"}], "meta-GGAs": [{"method": "r²SCAN", "program": "dft", "values": {"formation energy": -2.459}, "minus_measured": {"formation energy": -0.226}, "volume_above_measured_percent": -6.3, "magnetic_order": "ferromagnetic", "vCPU_hours": 1.0, "longest_run": "r²SCAN relaxation (2 atoms, 13×13×13 k-mesh, spin-polarised, 7 steps): 1.7 min on 4 vCPUs (Intel Xeon)"}, {"method": "r²SCAN+rVV10", "program": "dft", "values": {"formation energy": -2.495}, "minus_measured": {"formation energy": -0.262}, "volume_above_measured_percent": -8.1, "magnetic_order": "ferromagnetic", "vCPU_hours": 3.6, "longest_run": "r²SCAN+rVV10 relaxation (8 atoms, 1,024 k-points, spin-polarised, 4 steps): 3.1 min on 16 vCPUs (Intel Xeon)"}], "functionals with a Hubbard U": [{"method": "r²SCAN+U", "program": "dft", "values": {"formation energy": -2.427}, "minus_measured": {"formation energy": -0.194}, "volume_above_measured_percent": 1.5, "magnetic_order": "ferromagnetic", "vCPU_hours": 5.3, "longest_run": "r²SCAN+U relaxation (8 atoms, 216 k-points, spin-polarised, 5 steps): 6.3 min on 16 vCPUs (Intel Xeon)"}], "hybrid functionals": [{"method": "HSE06", "program": "dft", "values": {"formation energy": -2.357}, "minus_measured": {"formation energy": -0.124}, "volume_above_measured_percent": 0.6, "magnetic_order": "ferromagnetic, undecided", "vCPU_hours": 15, "longest_run": "HSE06 single point (4 atoms, 500 k-points, spin-polarised): 18 min on 16 vCPUs (Intel Xeon)", "notes_on_the_results": {"notes": ["Its formation energy is from rhombohedral Sm (space group R-3m, ferromagnetic in the lowest state that our search found in HSE06) and orthorhombic S₈ (space group Fddd)."]}}, {"method": "r²SCAN0", "program": "dft", "values": {"formation energy": -2.544}, "minus_measured": {"formation energy": -0.311}, "volume_above_measured_percent": 1.4, "magnetic_order": "ferromagnetic", "vCPU_hours": 16, "longest_run": "r²SCAN0 single point (4 atoms, 500 k-points, spin-polarised): 16 min on 16 vCPUs (Intel Xeon)", "notes_on_the_results": {"notes": ["Its formation energy is from rhombohedral Sm (space group R-3m, ferromagnetic in the lowest state that our search found in r²SCAN0) and orthorhombic S₈ (space group Fddd)."]}}]}, "without_a_value": [{"methods": ["HSEsol"], "why": "It ran, and gave no value of this that we count. Its report says: Elemental Sm couldn't be calculated in HSEsol, so there is no formation energy."}, {"methods": ["PBE0"], "why": "It ran, and gave no value of this that we count. Its report says: Elemental Sm couldn't be calculated in PBE0, so there is no formation energy."}, {"methods": ["B3LYP"], "why": "It ran, and gave no value of this that we count. Its report says: Elemental Sm couldn't be calculated in B3LYP, so there is no formation energy."}, {"methods": ["r²SCANh"], "why": "It ran, and gave no value of this that we count. Its report says: Elemental Sm couldn't be calculated in r²SCANh, so there is no formation energy."}]}